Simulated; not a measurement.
{"formula": "KVO3", "space_group": "Pbcm", "property": "cell", "units": {"volume": "Å³ per atom", "a": "Å", "b": "Å", "c": "Å"}, "notes": ["The measured volume is a single paper's, mostly at room temperature, and other papers' can differ from it by 1 or 2%.", "A calculated cell leaves out zero-point and thermal expansion, unless its method names them.", "The starting structure is a measured one from the Crystallography Open Database, with 20 atoms in the primitive cell.", "The ground states with a U are in PBE+U (U = 2.4 eV on V).", "A method without structure_from relaxed the crystal itself. Its time sums all of its runs on this crystal, with any search of magnetic orders. A method with structure_from starts from that ground state, whose runs its time leaves out, and so does one with relaxed_again_from, which then relaxes the crystal by its own method. Runs on elements and free atoms, which many crystals share, are mostly left out too. Machines differ, so like runs' times can differ severalfold. K-points are counted before symmetry."], "measured": [{"quantity": "volume", "value": 15.87, "conditions": "at an unlisted temperature", "source": "Hawthorne and Calvo, Journal of Solid State Chemistry 22, 157, 1977; COD 1527491"}, {"quantity": "a", "value": 5.176, "conditions": "at an unlisted temperature", "source": "Hawthorne and Calvo, Journal of Solid State Chemistry 22, 157, 1977; COD 1527491"}, {"quantity": "b", "value": 10.794, "conditions": "at an unlisted temperature", "source": "Hawthorne and Calvo, Journal of Solid State Chemistry 22, 157, 1977; COD 1527491"}, {"quantity": "c", "value": 5.68, "conditions": "at an unlisted temperature", "source": "Hawthorne and Calvo, Journal of Solid State Chemistry 22, 157, 1977; COD 1527491"}], "calculated": {"the local density approximation": [{"method": "LDA", "program": "dft", "values": {"volume": 14.39, "a": 4.991, "b": 10.362, "c": 5.563}, "minus_measured": {"volume": -1.48, "a": -0.185, "b": -0.432, "c": -0.117}, "volume_above_measured_percent": -9.3, "vCPU_hours": 0.09, "longest_run": "LDA relaxation (20 atoms, 36 k-points, 8 steps): 18 s on 4 vCPUs (AMD EPYC)"}], "GGAs": [{"method": "BLYP", "program": "dft", "values": {"volume": 17.56, "a": 5.474, "b": 11.07, "c": 5.796}, "minus_measured": {"volume": 1.69, "a": 0.298, "b": 0.276, "c": 0.116}, "volume_above_measured_percent": 10.7, "vCPU_hours": 0.11, "longest_run": "BLYP relaxation (20 atoms, 36 k-points, 7 steps): 17 s on 4 vCPUs (AMD EPYC)"}, {"method": "PBE", "program": "dft", "values": {"volume": 16.82, "a": 5.355, "b": 10.931, "c": 5.746}, "minus_measured": {"volume": 0.95, "a": 0.179, "b": 0.137, "c": 0.066}, "volume_above_measured_percent": 6.0, "vCPU_hours": 0.11, "longest_run": "PBE relaxation (20 atoms, 36 k-points, 7 steps): 15 s on 4 vCPUs (AMD EPYC)"}, {"method": "PBEsol", "program": "dft", "values": {"volume": 15.61, "a": 5.175, "b": 10.643, "c": 5.669}, "minus_measured": {"volume": -0.26, "a": -0.001, "b": -0.151, "c": -0.011}, "volume_above_measured_percent": -1.6, "vCPU_hours": 0.096, "longest_run": "PBEsol relaxation (20 atoms, 36 k-points, 8 steps): 19 s on 4 vCPUs (AMD EPYC)"}, {"method": "revPBE", "program": "dft", "values": {"volume": 18.33, "a": 5.533, "b": 11.401, "c": 5.812}, "minus_measured": {"volume": 2.46, "a": 0.357, "b": 0.607, "c": 0.132}, "volume_above_measured_percent": 15.5, "vCPU_hours": 0.1, "longest_run": "revPBE relaxation (20 atoms, 36 k-points, 8 steps): 21 s on 4 vCPUs (AMD EPYC)"}, {"method": "RPBE", "program": "dft", "values": {"volume": 18.63, "a": 5.564, "b": 11.495, "c": 5.824}, "minus_measured": {"volume": 2.76, "a": 0.388, "b": 0.701, "c": 0.144}, "volume_above_measured_percent": 17.4, "vCPU_hours": 0.11, "longest_run": "RPBE relaxation (20 atoms, 36 k-points, 8 steps): 22 s on 4 vCPUs (AMD EPYC)"}], "GGAs with dispersion forces": [{"method": "PBE+D3", "program": "dft", "values": {"volume": 15.8, "a": 5.218, "b": 10.656, "c": 5.683}, "minus_measured": {"volume": -0.07, "a": 0.042, "b": -0.138, "c": 0.003}, "volume_above_measured_percent": -0.4, "vCPU_hours": 0.099, "longest_run": "PBE+D3 relaxation (20 atoms, 36 k-points, 7 steps): 16 s on 4 vCPUs (AMD EPYC)"}, {"method": "revPBE+D3", "program": "dft", "values": {"volume": 16.05, "a": 5.257, "b": 10.711, "c": 5.7}, "minus_measured": {"volume": 0.18, "a": 0.081, "b": -0.083, "c": 0.02}, "volume_above_measured_percent": 1.1, "vCPU_hours": 0.09, "longest_run": "revPBE+D3 single point (20 atoms, 144 k-points): 16 s on 4 vCPUs (AMD EPYC)"}], "meta-GGAs": [{"method": "r²SCAN", "program": "dft", "values": {"volume": 15.67, "a": 5.189, "b": 10.683, "c": 5.653}, "minus_measured": {"volume": -0.2, "a": 0.013, "b": -0.111, "c": -0.027}, "volume_above_measured_percent": -1.2, "vCPU_hours": 0.12, "longest_run": "r²SCAN single point (20 atoms, 144 k-points): 18 s on 4 vCPUs (AMD EPYC)"}, {"method": "r²SCAN+D3", "program": "dft", "values": {"volume": 15.26, "a": 5.129, "b": 10.587, "c": 5.622}, "minus_measured": {"volume": -0.61, "a": -0.047, "b": -0.207, "c": -0.058}, "volume_above_measured_percent": -3.8, "vCPU_hours": 0.12, "longest_run": "r²SCAN+D3 single point (20 atoms, 144 k-points): 18 s on 4 vCPUs (AMD EPYC)"}, {"method": "r²SCAN+D4", "program": "dft", "values": {"volume": 15.42, "a": 5.158, "b": 10.615, "c": 5.634}, "minus_measured": {"volume": -0.45, "a": -0.018, "b": -0.179, "c": -0.046}, "volume_above_measured_percent": -2.8, "vCPU_hours": 0.17, "longest_run": "r²SCAN+D4 single point with band energies (20 atoms, 36 k-points, bands at 73 k-points): 19 s on 16 vCPUs (AMD EPYC)"}, {"method": "r²SCAN+rVV10", "program": "dft", "values": {"volume": 15.19, "a": 5.114, "b": 10.577, "c": 5.616}, "minus_measured": {"volume": -0.68, "a": -0.062, "b": -0.217, "c": -0.064}, "volume_above_measured_percent": -4.3, "vCPU_hours": 0.16, "longest_run": "r²SCAN+rVV10 single point with band energies (20 atoms, 36 k-points, bands at 73 k-points): 24 s on 4 vCPUs (Intel Xeon 6975P-C)"}], "functionals with a Hubbard U": [{"method": "PBE+U", "program": "dft", "values": {"volume": 16.82, "a": 5.374, "b": 10.901, "c": 5.742}, "minus_measured": {"volume": 0.95, "a": 0.198, "b": 0.107, "c": 0.062}, "volume_above_measured_percent": 6.0, "vCPU_hours": 0.19, "longest_run": "PBE+U single point with band energies (20 atoms, 120 k-points, bands at 72 k-points): 28 s on 16 vCPUs (Intel Xeon)"}], "hybrid functionals": [{"method": "B3LYP", "program": "dft", "values": {"volume": 16.82, "a": 5.387, "b": 10.911, "c": 5.722}, "minus_measured": {"volume": 0.95, "a": 0.211, "b": 0.117, "c": 0.042}, "volume_above_measured_percent": 6.0, "vCPU_hours": 0.53, "longest_run": "B3LYP relaxation (20 atoms, 12 k-points, 8 steps): 58 s on 16 vCPUs (Intel Xeon)"}, {"method": "HSE06", "program": "dft", "values": {"volume": 16.29, "a": 5.307, "b": 10.81, "c": 5.679}, "minus_measured": {"volume": 0.42, "a": 0.131, "b": 0.016, "c": -0.001}, "volume_above_measured_percent": 2.7, "vCPU_hours": 0.38, "longest_run": "HSE06 relaxation (20 atoms, 12 k-points, 6 steps): 32 s on 16 vCPUs (Intel Xeon)"}, {"method": "HSE06+D3", "program": "dft", "values": {"volume": 15.15, "a": 5.129, "b": 10.538, "c": 5.607}, "minus_measured": {"volume": -0.72, "a": -0.047, "b": -0.256, "c": -0.073}, "volume_above_measured_percent": -4.5, "vCPU_hours": 0.43, "longest_run": "HSE06+D3 relaxation (20 atoms, 12 k-points, 5 steps): 27 s on 16 vCPUs (Intel Xeon)"}, {"method": "HSEsol", "program": "dft", "values": {"volume": 15.41, "a": 5.174, "b": 10.595, "c": 5.624}, "minus_measured": {"volume": -0.46, "a": -0.002, "b": -0.199, "c": -0.056}, "volume_above_measured_percent": -2.8, "vCPU_hours": 0.92, "longest_run": "HSEsol relaxation (20 atoms, 12 k-points, 6 steps): 2.4 min on 16 vCPUs (AMD EPYC)"}, {"method": "PBE0", "program": "dft", "values": {"volume": 16.26, "a": 5.295, "b": 10.817, "c": 5.677}, "minus_measured": {"volume": 0.39, "a": 0.119, "b": 0.023, "c": -0.003}, "volume_above_measured_percent": 2.5, "vCPU_hours": 0.37, "longest_run": "PBE0 relaxation (20 atoms, 12 k-points, 7 steps): 33 s on 16 vCPUs (AMD EPYC)"}, {"method": "r²SCAN0", "program": "dft", "values": {"volume": 15.49, "a": 5.18, "b": 10.647, "c": 5.619}, "minus_measured": {"volume": -0.38, "a": 0.004, "b": -0.147, "c": -0.061}, "volume_above_measured_percent": -2.3, "vCPU_hours": 0.35, "longest_run": "r²SCAN0 relaxation (20 atoms, 12 k-points, 6 steps): 33 s on 16 vCPUs (AMD EPYC)"}, {"method": "r²SCANh", "program": "dft", "values": {"volume": 15.6, "a": 5.186, "b": 10.67, "c": 5.64}, "minus_measured": {"volume": -0.27, "a": 0.01, "b": -0.124, "c": -0.04}, "volume_above_measured_percent": -1.7, "vCPU_hours": 0.37, "longest_run": "r²SCANh relaxation (20 atoms, 12 k-points, 6 steps): 39 s on 16 vCPUs (Intel Xeon)"}]}}